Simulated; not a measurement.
{"formula": "Fe3Pt", "space_group": "Pm-3m", "property": "cell", "units": {"volume": "Å³ per atom", "a": "Å"}, "notes": ["The measured volume is a single paper's, mostly at room temperature, and other papers' can differ from it by 1 or 2%.", "A calculated cell leaves out zero-point and thermal expansion, unless its method names them.", "The starting structure is a measured one from the Crystallography Open Database, with 4 atoms in the primitive cell.", "Each ground state has the lowest of a few collinear magnetic orders, which needn't be the real crystal's.", "A method without structure_from relaxed the crystal itself. Its time sums all of its runs on this crystal, with any search of magnetic orders. A method with structure_from starts from that ground state, whose runs its time leaves out, and so does one with relaxed_again_from, which then relaxes the crystal by its own method. Runs on elements and free atoms, which many crystals share, are mostly left out too. Machines differ, so like runs' times can differ severalfold. K-points are counted before symmetry."], "measured": [{"quantity": "volume", "value": 12.97, "conditions": "at an unlisted temperature", "source": "Buschow et al., Journal of Magnetism and Magnetic Materials 38, 1, 1983; COD 1523353"}, {"quantity": "a", "value": 3.73, "conditions": "at an unlisted temperature", "source": "Buschow et al., Journal of Magnetism and Magnetic Materials 38, 1, 1983; COD 1523353"}], "calculated": {"learned potentials": [{"method": "MACE-MPA-0 (a learned potential that was trained on PBE), at its own relaxed structure and not DFT's", "program": "UPET 0.3.1; MACE 0.3.16; ASE 3.30", "calculation": "a look by learned potentials", "values": {"volume": 13.09}, "minus_measured": {"volume": 0.12}, "vCPU_hours": 0.5, "longest_run": "The learned potentials MACE-MPA-0, PET-MAD, PET-OMat and PET-OMATPES, relaxation in each (16 atoms): 36 s on 4 vCPUs (AMD EPYC)", "time_is_shared_with": ["PET-OMATPES", "PET-OMat"]}, {"method": "PET-OMat (a learned potential that was trained on PBE), at its own relaxed structure and not DFT's", "program": "UPET 0.3.1; MACE 0.3.16; ASE 3.30", "calculation": "a look by learned potentials", "values": {"volume": 13.06}, "minus_measured": {"volume": 0.09}, "vCPU_hours": 0.5, "longest_run": "The learned potentials MACE-MPA-0, PET-MAD, PET-OMat and PET-OMATPES, relaxation in each (16 atoms): 36 s on 4 vCPUs (AMD EPYC)", "time_is_shared_with": ["PET-OMATPES", "MACE-MPA-0"]}, {"method": "PET-OMATPES (a learned potential that was trained on r²SCAN), at its own relaxed structure and not DFT's", "program": "UPET 0.3.1; MACE 0.3.16; ASE 3.30", "calculation": "a look by learned potentials", "values": {"volume": 13.1}, "minus_measured": {"volume": 0.13}, "vCPU_hours": 0.5, "longest_run": "The learned potentials MACE-MPA-0, PET-MAD, PET-OMat and PET-OMATPES, relaxation in each (16 atoms): 36 s on 4 vCPUs (AMD EPYC)", "time_is_shared_with": ["PET-OMat", "MACE-MPA-0"]}], "the local density approximation": [{"method": "LDA", "program": "our DFT code", "values": {"volume": 11.28, "a": 3.56}, "minus_measured": {"volume": -1.69, "a": -0.17}, "volume_above_measured_percent": -13.1, "magnetic_order": "antiferromagnetic", "vCPU_hours": 1.8, "longest_run": "Our DFT code, LDA relaxation (8 atoms, 432 k-points, spin-polarised, 6 steps): 88 s on 16 vCPUs (Intel Xeon)"}], "GGAs": [{"method": "AM05", "program": "VASP 6.6.1", "values": {"volume": 11.89, "a": 3.623}, "minus_measured": {"volume": -1.08, "a": -0.107}, "volume_above_measured_percent": -8.4, "magnetic_order": "antiferromagnetic, undecided"}, {"method": "BLYP", "program": "our DFT code", "values": {"volume": 13.7, "a": 3.798}, "minus_measured": {"volume": 0.73, "a": 0.068}, "volume_above_measured_percent": 5.6, "magnetic_order": "ferromagnetic", "vCPU_hours": 0.43, "longest_run": "Our DFT code, BLYP relaxation (4 atoms, 4,000 k-points, spin-polarised, 5 steps): 46 s on 4 vCPUs (Intel Xeon)"}, {"method": "PBE", "program": "VASP 6.6.1", "values": {"volume": 13.05, "a": 3.738}, "minus_measured": {"volume": 0.08, "a": 0.008}, "volume_above_measured_percent": 0.6, "magnetic_order": "ferromagnetic"}, {"method": "PBE", "program": "our DFT code", "values": {"volume": 13.05, "a": 3.737}, "minus_measured": {"volume": 0.08, "a": 0.007}, "volume_above_measured_percent": 0.5, "magnetic_order": "ferromagnetic", "vCPU_hours": 0.46, "longest_run": "Our DFT code, PBE relaxation (4 atoms, 4,394 k-points, spin-polarised, 5 steps): 64 s on 4 vCPUs (Intel Xeon)"}, {"method": "PBEsol", "program": "our DFT code", "values": {"volume": 11.96, "a": 3.63}, "minus_measured": {"volume": -1.01, "a": -0.1}, "volume_above_measured_percent": -7.8, "magnetic_order": "antiferromagnetic, undecided", "vCPU_hours": 0.66, "longest_run": "Our DFT code, PBEsol relaxation (8 atoms, 384 k-points, spin-polarised, 6 steps): 70 s on 4 vCPUs (Intel Xeon)"}, {"method": "PBEsol", "program": "VASP 6.6.1", "values": {"volume": 11.96, "a": 3.63}, "minus_measured": {"volume": -1.01, "a": -0.1}, "volume_above_measured_percent": -7.8, "magnetic_order": "antiferromagnetic"}, {"method": "revPBE", "program": "our DFT code", "values": {"volume": 13.34, "a": 3.765}, "minus_measured": {"volume": 0.37, "a": 0.035}, "volume_above_measured_percent": 2.8, "magnetic_order": "ferromagnetic", "vCPU_hours": 0.4, "longest_run": "Our DFT code, revPBE relaxation (8 atoms, 384 k-points, spin-polarised, 6 steps): 72 s on 4 vCPUs (Intel Xeon)"}, {"method": "RPBE", "program": "our DFT code", "values": {"volume": 13.45, "a": 3.775}, "minus_measured": {"volume": 0.48, "a": 0.045}, "volume_above_measured_percent": 3.7, "magnetic_order": "ferromagnetic", "vCPU_hours": 0.4, "longest_run": "Our DFT code, RPBE relaxation (4 atoms, 686 k-points, spin-polarised, 7 steps): 41 s on 4 vCPUs (Intel Xeon)"}], "GGAs with dispersion forces": [{"method": "BEEF-vdW", "program": "VASP 6.6.1", "values": {"volume": 13.37, "a": 3.768}, "minus_measured": {"volume": 0.4, "a": 0.038}, "volume_above_measured_percent": 3.1, "magnetic_order": "ferromagnetic"}, {"method": "optB86b-vdW", "program": "VASP 6.6.1", "values": {"volume": 12.73, "a": 3.707}, "minus_measured": {"volume": -0.24, "a": -0.023}, "volume_above_measured_percent": -1.9, "magnetic_order": "ferromagnetic"}, {"method": "optB88-vdW", "program": "VASP 6.6.1", "values": {"volume": 12.99, "a": 3.731}, "minus_measured": {"volume": 0.02, "a": 0.001}, "volume_above_measured_percent": 0.1, "magnetic_order": "ferromagnetic"}, {"method": "PBE+D3", "program": "our DFT code", "values": {"volume": 12.63, "a": 3.697}, "minus_measured": {"volume": -0.34, "a": -0.033}, "volume_above_measured_percent": -2.6, "magnetic_order": "ferromagnetic", "vCPU_hours": 0.59, "longest_run": "Our DFT code, PBE+D3 relaxation (8 atoms, 384 k-points, spin-polarised, 5 steps): 67 s on 4 vCPUs (Intel Xeon)"}, {"method": "rev-vdW-DF2", "program": "VASP 6.6.1", "values": {"volume": 12.76, "a": 3.71}, "minus_measured": {"volume": -0.21, "a": -0.02}, "volume_above_measured_percent": -1.6, "magnetic_order": "ferromagnetic"}, {"method": "revPBE+D3", "program": "our DFT code", "values": {"volume": 12.55, "a": 3.689}, "minus_measured": {"volume": -0.42, "a": -0.041}, "volume_above_measured_percent": -3.3, "magnetic_order": "ferromagnetic", "vCPU_hours": 0.51, "longest_run": "Our DFT code, revPBE+D3 single point (8 atoms, 968 k-points, spin-polarised): 66 s on 4 vCPUs (Intel Xeon)"}, {"method": "rVV10", "program": "VASP 6.6.1", "values": {"volume": 13.24, "a": 3.756}, "minus_measured": {"volume": 0.27, "a": 0.026}, "volume_above_measured_percent": 2.1, "magnetic_order": "ferromagnetic"}, {"method": "vdW-DF-cx", "program": "VASP 6.6.1", "values": {"volume": 12.55, "a": 3.689}, "minus_measured": {"volume": -0.42, "a": -0.041}, "volume_above_measured_percent": -3.3, "magnetic_order": "ferromagnetic"}, {"method": "vdW-DF2", "program": "VASP 6.6.1", "values": {"volume": 14.09, "a": 3.834}, "minus_measured": {"volume": 1.12, "a": 0.104}, "volume_above_measured_percent": 8.6, "magnetic_order": "ferromagnetic"}, {"method": "vdW-DF3-opt2", "program": "VASP 6.6.1", "values": {"volume": 12.71, "a": 3.704}, "minus_measured": {"volume": -0.26, "a": -0.026}, "volume_above_measured_percent": -2.0, "magnetic_order": "ferromagnetic"}], "meta-GGAs": [{"method": "LAK", "program": "VASP 6.6.1", "values": {"volume": 13.86, "a": 3.813}, "minus_measured": {"volume": 0.89, "a": 0.083}, "volume_above_measured_percent": 6.8, "magnetic_order": "ferromagnetic"}, {"method": "MS2", "program": "VASP 6.6.1", "notes": ["In our tests on magnetic metals, MS2's runs in VASP on one structure settled in states up to 0.17 eV per atom apart."], "values": {"volume": 12.53}, "minus_measured": {"volume": -0.44}, "volume_above_measured_percent": -3.4, "magnetic_order": "ferrimagnetic", "notes_on_the_results": {"notes": ["Its relaxed structure has space group P4/mmm."]}}, {"method": "OFR2", "program": "VASP 6.6.1", "values": {"volume": 12.65, "a": 3.699}, "minus_measured": {"volume": -0.32, "a": -0.031}, "volume_above_measured_percent": -2.5, "magnetic_order": "ferromagnetic"}, {"method": "revTPSS", "program": "VASP 6.6.1", "values": {"volume": 12.53, "a": 3.687}, "minus_measured": {"volume": -0.44, "a": -0.043}, "volume_above_measured_percent": -3.4, "magnetic_order": "ferromagnetic"}, {"method": "r²SCAN", "program": "our DFT code", "values": {"volume": 13.14, "a": 3.746}, "minus_measured": {"volume": 0.17, "a": 0.016}, "volume_above_measured_percent": 1.3, "magnetic_order": "ferromagnetic", "vCPU_hours": 0.22, "longest_run": "Our DFT code, r²SCAN relaxation (8 atoms, 384 k-points, spin-polarised, 6 steps): 26 s on 4 vCPUs (Intel Xeon 6975P-C)"}, {"method": "r²SCAN", "program": "VASP 6.6.1", "values": {"volume": 13.14, "a": 3.745}, "minus_measured": {"volume": 0.17, "a": 0.015}, "volume_above_measured_percent": 1.2, "magnetic_order": "ferromagnetic"}, {"method": "r²SCAN", "program": "ABINIT 10.8.3", "values": {"volume": 13.18, "a": 3.749}, "minus_measured": {"volume": 0.21, "a": 0.019}, "volume_above_measured_percent": 1.5, "magnetic_order": "ferromagnetic"}, {"method": "r²SCAN+D3", "program": "our DFT code", "values": {"volume": 12.97, "a": 3.729}, "minus_measured": {"volume": 0.0, "a": -0.001}, "volume_above_measured_percent": -0.1, "magnetic_order": "ferromagnetic", "vCPU_hours": 0.63, "longest_run": "Our DFT code, r²SCAN+D3 single point (8 atoms, 968 k-points, spin-polarised): 74 s on 4 vCPUs (Intel Xeon)"}, {"method": "r²SCAN+D4", "program": "our DFT code", "values": {"volume": 13.04, "a": 3.736}, "minus_measured": {"volume": 0.07, "a": 0.006}, "volume_above_measured_percent": 0.5, "magnetic_order": "ferromagnetic", "vCPU_hours": 0.65, "longest_run": "Our DFT code, r²SCAN+D4 single point (8 atoms, 432 k-points, spin-polarised, light settings): 56 s on 4 vCPUs (Intel Xeon)"}, {"method": "r²SCAN+rVV10", "program": "our DFT code", "values": {"volume": 12.99, "a": 3.732}, "minus_measured": {"volume": 0.02, "a": 0.002}, "volume_above_measured_percent": 0.1, "magnetic_order": "ferromagnetic", "vCPU_hours": 0.68, "longest_run": "Our DFT code, r²SCAN+rVV10 single point with band energies (4 atoms, 4,394 k-points, bands at 146 k-points, spin-polarised): 63 s on 4 vCPUs (Intel Xeon)"}], "hybrid functionals": [{"method": "B3LYP", "program": "our DFT code", "values": {"volume": 13.89, "a": 3.816}, "minus_measured": {"volume": 0.92, "a": 0.086}, "volume_above_measured_percent": 7.1, "magnetic_order": "ferromagnetic", "vCPU_hours": 19, "longest_run": "Our DFT code, B3LYP relaxation (8 atoms, 216 k-points, spin-polarised, 10 steps): 42 min on 16 vCPUs (Intel Xeon)"}, {"method": "HSE06", "program": "our DFT code", "values": {"volume": 13.49, "a": 3.779}, "minus_measured": {"volume": 0.52, "a": 0.049}, "volume_above_measured_percent": 4.0, "magnetic_order": "ferromagnetic", "vCPU_hours": 8.5, "longest_run": "Our DFT code, HSE06 relaxation (8 atoms, 216 k-points, spin-polarised, 8 steps): 18 min on 16 vCPUs (Intel Xeon)"}, {"method": "HSE06+D3", "program": "our DFT code", "values": {"volume": 13.02, "a": 3.734}, "minus_measured": {"volume": 0.05, "a": 0.004}, "volume_above_measured_percent": 0.3, "magnetic_order": "ferromagnetic", "vCPU_hours": 9.3, "longest_run": "Our DFT code, HSE06+D3 relaxation (8 atoms, 216 k-points, spin-polarised, 7 steps): 20 min on 16 vCPUs (Intel Xeon)"}, {"method": "HSEsol", "program": "our DFT code", "values": {"volume": 13.08, "a": 3.74}, "minus_measured": {"volume": 0.11, "a": 0.01}, "volume_above_measured_percent": 0.8, "magnetic_order": "ferromagnetic", "vCPU_hours": 7.9, "longest_run": "Our DFT code, HSEsol relaxation (8 atoms, 216 k-points, spin-polarised, 6 steps): 15 min on 16 vCPUs (Intel Xeon)"}, {"method": "PBE0", "program": "our DFT code", "values": {"volume": 13.47, "a": 3.777}, "minus_measured": {"volume": 0.5, "a": 0.047}, "volume_above_measured_percent": 3.8, "magnetic_order": "ferromagnetic", "vCPU_hours": 18, "longest_run": "Our DFT code, PBE0 single point (8 atoms, 216 k-points, spin-polarised): 20 min on 16 vCPUs (Intel Xeon)"}, {"method": "r²SCAN0", "program": "our DFT code", "values": {"volume": 13.39, "a": 3.769}, "minus_measured": {"volume": 0.42, "a": 0.039}, "volume_above_measured_percent": 3.2, "magnetic_order": "ferromagnetic, undecided", "vCPU_hours": 15, "longest_run": "Our DFT code, r²SCAN0 relaxation (8 atoms, 216 k-points, spin-polarised, 5 steps): 14 min on 16 vCPUs (AMD EPYC)"}, {"method": "r²SCANh", "program": "our DFT code", "values": {"volume": 13.27, "a": 3.758}, "minus_measured": {"volume": 0.3, "a": 0.028}, "volume_above_measured_percent": 2.3, "magnetic_order": "ferromagnetic", "vCPU_hours": 7.1, "longest_run": "Our DFT code, r²SCANh relaxation (8 atoms, 216 k-points, spin-polarised, 5 steps): 12 min on 16 vCPUs (Intel Xeon)"}]}, "without_a_value": [{"methods": ["SCAN in VASP"], "why": "Our set-up doesn't run it."}, {"methods": ["PBE+U in our DFT code"], "why": "Our set-up doesn't run it: PBE+U's Hubbard U and elements' energies were fitted to oxides, and don't hold in an alloy."}, {"methods": ["r²SCAN-L in VASP"], "why": "It gave no result. The electrons did not reach self-consistency."}]}